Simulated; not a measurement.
{"formula": "Zn3P2S8", "space_group": "P-4n2", "property": "cell", "units": {"volume": "Å³ per atom", "a": "Å", "c": "Å"}, "notes": ["The measured volume is a single paper's, mostly at room temperature, and other papers' can differ from it by 1 or 2%.", "A calculated cell leaves out zero-point and thermal expansion, unless its method names them.", "The starting structure is a measured one from the Crystallography Open Database, with 26 atoms in the primitive cell.", "A method without structure_from relaxed the crystal itself. Its time sums all of its runs on this crystal, with any search of magnetic orders. A method with structure_from starts from that ground state, whose runs its time leaves out, and so does one with relaxed_again_from, which then relaxes the crystal by its own method. Runs on elements and free atoms, which many crystals share, are mostly left out too. Machines differ, so like runs' times can differ severalfold. K-points are counted before symmetry."], "measured": [{"quantity": "volume", "value": 21.31, "conditions": "at an unlisted temperature", "source": "Jörgens et al., Zeitschrift für anorganische und allgemeine Chemie 628, 1765, 2002; COD 1531661"}, {"quantity": "a", "value": 7.823, "conditions": "at an unlisted temperature", "source": "Jörgens et al., Zeitschrift für anorganische und allgemeine Chemie 628, 1765, 2002; COD 1531661"}, {"quantity": "c", "value": 9.053, "conditions": "at an unlisted temperature", "source": "Jörgens et al., Zeitschrift für anorganische und allgemeine Chemie 628, 1765, 2002; COD 1531661"}], "calculated": {"the local density approximation": [{"method": "LDA", "program": "our DFT code", "values": {"volume": 19.89, "a": 7.583, "c": 8.996}, "minus_measured": {"volume": -1.42, "a": -0.24, "c": -0.057}, "volume_above_measured_percent": -6.6, "vCPU_hours": 0.15, "longest_run": "Our DFT code, LDA single point (26 atoms, 5×5×5 k-mesh): 23 s on 4 vCPUs (AMD EPYC)"}], "GGAs": [{"method": "AM05", "program": "VASP 6.6.1", "values": {"volume": 21.25, "a": 7.799, "c": 9.082}, "minus_measured": {"volume": -0.06, "a": -0.024, "c": 0.029}, "volume_above_measured_percent": -0.3}, {"method": "BLYP", "program": "our DFT code", "values": {"volume": 23.8, "a": 8.109, "c": 9.409}, "minus_measured": {"volume": 2.49, "a": 0.286, "c": 0.356}, "volume_above_measured_percent": 11.7, "vCPU_hours": 0.18, "longest_run": "Our DFT code, BLYP relaxation (26 atoms, 3×3×3 k-mesh, 8 steps): 29 s on 4 vCPUs (AMD EPYC)"}, {"method": "PBE", "program": "VASP 6.6.1", "values": {"volume": 22.13, "a": 7.908, "c": 9.201}, "minus_measured": {"volume": 0.82, "a": 0.085, "c": 0.148}, "volume_above_measured_percent": 3.9}, {"method": "PBE", "program": "our DFT code", "values": {"volume": 22.17, "a": 7.918, "c": 9.192}, "minus_measured": {"volume": 0.86, "a": 0.095, "c": 0.139}, "volume_above_measured_percent": 4.0, "vCPU_hours": 0.15, "longest_run": "Our DFT code, PBE single point (26 atoms, 3×3×3 k-mesh, spin-polarised): 26 s on 4 vCPUs (AMD EPYC)"}, {"method": "PBEsol", "program": "our DFT code", "values": {"volume": 20.76, "a": 7.727, "c": 9.04}, "minus_measured": {"volume": -0.55, "a": -0.096, "c": -0.013}, "volume_above_measured_percent": -2.6, "vCPU_hours": 0.14, "longest_run": "Our DFT code, PBEsol single point (26 atoms, 3×3×3 k-mesh, spin-polarised): 26 s on 4 vCPUs (AMD EPYC)"}, {"method": "PBEsol", "program": "VASP 6.6.1", "values": {"volume": 20.74, "a": 7.72, "c": 9.049}, "minus_measured": {"volume": -0.57, "a": -0.103, "c": -0.004}, "volume_above_measured_percent": -2.7}, {"method": "revPBE", "program": "our DFT code", "values": {"volume": 23.15, "a": 8.06, "c": 9.263}, "minus_measured": {"volume": 1.84, "a": 0.237, "c": 0.21}, "volume_above_measured_percent": 8.6, "vCPU_hours": 0.19, "longest_run": "Our DFT code, revPBE relaxation (26 atoms, 3×3×3 k-mesh, 7 steps): 25 s on 4 vCPUs (AMD EPYC)"}, {"method": "RPBE", "program": "our DFT code", "values": {"volume": 23.48, "a": 8.104, "c": 9.297}, "minus_measured": {"volume": 2.17, "a": 0.281, "c": 0.244}, "volume_above_measured_percent": 10.2, "vCPU_hours": 0.18, "longest_run": "Our DFT code, RPBE relaxation (26 atoms, 3×3×3 k-mesh, 7 steps): 26 s on 4 vCPUs (AMD EPYC)"}], "GGAs with dispersion forces": [{"method": "BEEF-vdW", "program": "VASP 6.6.1", "values": {"volume": 22.41, "a": 7.941, "c": 9.24}, "minus_measured": {"volume": 1.1, "a": 0.118, "c": 0.187}, "volume_above_measured_percent": 5.2}, {"method": "optB86b-vdW", "program": "VASP 6.6.1", "values": {"volume": 21.11, "a": 7.749, "c": 9.14}, "minus_measured": {"volume": -0.2, "a": -0.074, "c": 0.087}, "volume_above_measured_percent": -0.9}, {"method": "optB88-vdW", "program": "VASP 6.6.1", "values": {"volume": 21.51, "a": 7.793, "c": 9.209}, "minus_measured": {"volume": 0.2, "a": -0.03, "c": 0.156}, "volume_above_measured_percent": 0.9}, {"method": "PBE+D3", "program": "our DFT code", "values": {"volume": 20.77, "a": 7.704, "c": 9.1}, "minus_measured": {"volume": -0.54, "a": -0.119, "c": 0.047}, "volume_above_measured_percent": -2.5, "vCPU_hours": 0.15, "longest_run": "Our DFT code, PBE+D3 single point (26 atoms, 3×3×3 k-mesh, spin-polarised): 28 s on 4 vCPUs (AMD EPYC)"}, {"method": "rev-vdW-DF2", "program": "VASP 6.6.1", "values": {"volume": 21.19, "a": 7.758, "c": 9.155}, "minus_measured": {"volume": -0.12, "a": -0.065, "c": 0.102}, "volume_above_measured_percent": -0.6}, {"method": "revPBE+D3", "program": "our DFT code", "values": {"volume": 20.2, "a": 7.612, "c": 9.062}, "minus_measured": {"volume": -1.11, "a": -0.211, "c": 0.009}, "volume_above_measured_percent": -5.2, "vCPU_hours": 0.17, "longest_run": "Our DFT code, revPBE+D3 relaxation (26 atoms, 3×3×3 k-mesh, 8 steps): 24 s on 4 vCPUs (AMD EPYC)"}, {"method": "rVV10", "program": "VASP 6.6.1", "values": {"volume": 21.71, "a": 7.81, "c": 9.255}, "minus_measured": {"volume": 0.4, "a": -0.013, "c": 0.202}, "volume_above_measured_percent": 1.9}, {"method": "vdW-DF-cx", "program": "VASP 6.6.1", "values": {"volume": 20.78, "a": 7.712, "c": 9.084}, "minus_measured": {"volume": -0.53, "a": -0.111, "c": 0.031}, "volume_above_measured_percent": -2.5}, {"method": "vdW-DF2", "program": "VASP 6.6.1", "values": {"volume": 23.39, "a": 8.02, "c": 9.456}, "minus_measured": {"volume": 2.08, "a": 0.197, "c": 0.403}, "volume_above_measured_percent": 9.8}, {"method": "vdW-DF3-opt2", "program": "VASP 6.6.1", "values": {"volume": 21.01, "a": 7.731, "c": 9.138}, "minus_measured": {"volume": -0.3, "a": -0.092, "c": 0.085}, "volume_above_measured_percent": -1.4}], "meta-GGAs": [{"method": "LAK", "program": "VASP 6.6.1", "values": {"volume": 22.14, "a": 7.894, "c": 9.237}, "minus_measured": {"volume": 0.83, "a": 0.071, "c": 0.184}, "volume_above_measured_percent": 3.9}, {"method": "MS2", "program": "VASP 6.6.1", "values": {"volume": 21.37, "a": 7.841, "c": 9.039}, "minus_measured": {"volume": 0.06, "a": 0.018, "c": -0.014}, "volume_above_measured_percent": 0.3}, {"method": "OFR2", "program": "VASP 6.6.1", "values": {"volume": 20.94, "a": 7.741, "c": 9.086}, "minus_measured": {"volume": -0.37, "a": -0.082, "c": 0.033}, "volume_above_measured_percent": -1.7}, {"method": "revTPSS", "program": "VASP 6.6.1", "values": {"volume": 21.48, "a": 7.868, "c": 9.021}, "minus_measured": {"volume": 0.17, "a": 0.045, "c": -0.032}, "volume_above_measured_percent": 0.8}, {"method": "r²SCAN", "program": "our DFT code", "values": {"volume": 21.47, "a": 7.833, "c": 9.096}, "minus_measured": {"volume": 0.16, "a": 0.01, "c": 0.043}, "volume_above_measured_percent": 0.7, "vCPU_hours": 0.22, "longest_run": "Our DFT code, r²SCAN single point (26 atoms, 3×3×3 k-mesh, spin-polarised): 33 s on 4 vCPUs (AMD EPYC)"}, {"method": "r²SCAN", "program": "VASP 6.6.1", "values": {"volume": 21.45, "a": 7.829, "c": 9.098}, "minus_measured": {"volume": 0.14, "a": 0.006, "c": 0.045}, "volume_above_measured_percent": 0.7}, {"method": "r²SCAN", "program": "ABINIT 10.8.3", "values": {"volume": 21.49, "a": 7.83, "c": 9.115}, "minus_measured": {"volume": 0.18, "a": 0.007, "c": 0.062}, "volume_above_measured_percent": 0.9}, {"method": "r²SCAN+D3", "program": "our DFT code", "values": {"volume": 20.91, "a": 7.742, "c": 9.072}, "minus_measured": {"volume": -0.4, "a": -0.081, "c": 0.019}, "volume_above_measured_percent": -1.9, "vCPU_hours": 0.18, "longest_run": "Our DFT code, r²SCAN+D3 single point (26 atoms, 3×3×3 k-mesh, spin-polarised): 28 s on 4 vCPUs (AMD EPYC)"}, {"method": "r²SCAN+D4", "program": "our DFT code", "values": {"volume": 21.03, "a": 7.762, "c": 9.077}, "minus_measured": {"volume": -0.28, "a": -0.061, "c": 0.024}, "volume_above_measured_percent": -1.3, "vCPU_hours": 0.17, "longest_run": "Our DFT code, r²SCAN+D4 single point (26 atoms, 3×3×3 k-mesh, spin-polarised): 28 s on 4 vCPUs (AMD EPYC)"}, {"method": "r²SCAN+rVV10", "program": "our DFT code", "values": {"volume": 20.98, "a": 7.754, "c": 9.074}, "minus_measured": {"volume": -0.33, "a": -0.069, "c": 0.021}, "volume_above_measured_percent": -1.5, "vCPU_hours": 0.2, "longest_run": "Our DFT code, r²SCAN+rVV10 relaxation (26 atoms, 3×3×3 k-mesh, 8 steps): 65 s on 4 vCPUs (AMD EPYC 7R13)"}, {"method": "r²SCAN-L", "program": "VASP 6.6.1", "values": {"volume": 21.44, "a": 7.826, "c": 9.103}, "minus_measured": {"volume": 0.13, "a": 0.003, "c": 0.05}, "volume_above_measured_percent": 0.6}, {"method": "SCAN", "program": "VASP 6.6.1", "values": {"volume": 21.21, "a": 7.791, "c": 9.085}, "minus_measured": {"volume": -0.1, "a": -0.032, "c": 0.032}, "volume_above_measured_percent": -0.5}], "hybrid functionals": [{"method": "B3LYP", "program": "our DFT code", "values": {"volume": 23.09, "a": 8.035, "c": 9.3}, "minus_measured": {"volume": 1.78, "a": 0.212, "c": 0.247}, "volume_above_measured_percent": 8.4, "vCPU_hours": 0.92, "longest_run": "Our DFT code, B3LYP relaxation (26 atoms, 8 k-points, 7 steps): 76 s on 16 vCPUs (Intel Xeon)"}, {"method": "HSE06", "program": "our DFT code", "values": {"volume": 21.91, "a": 7.901, "c": 9.126}, "minus_measured": {"volume": 0.6, "a": 0.078, "c": 0.073}, "volume_above_measured_percent": 2.8, "vCPU_hours": 0.78, "longest_run": "Our DFT code, HSE06 relaxation (26 atoms, 8 k-points, 6 steps): 62 s on 16 vCPUs (Intel Xeon)"}, {"method": "HSE06", "program": "VASP 6.6.1", "values": {"volume": 21.91, "a": 7.908, "c": 9.109}, "minus_measured": {"volume": 0.6, "a": 0.085, "c": 0.056}, "volume_above_measured_percent": 2.8}, {"method": "HSE06+D3", "program": "our DFT code", "values": {"volume": 20.54, "a": 7.69, "c": 9.03}, "minus_measured": {"volume": -0.77, "a": -0.133, "c": -0.023}, "volume_above_measured_percent": -3.6, "vCPU_hours": 0.64, "longest_run": "Our DFT code, r²SCAN+rVV10 relaxation (26 atoms, 3×3×3 k-mesh, 8 steps): 65 s on 4 vCPUs (AMD EPYC 7R13)"}, {"method": "HSEsol", "program": "our DFT code", "values": {"volume": 20.94, "a": 7.772, "c": 9.014}, "minus_measured": {"volume": -0.37, "a": -0.051, "c": -0.039}, "volume_above_measured_percent": -1.7, "vCPU_hours": 1.8, "longest_run": "Our DFT code, HSEsol relaxation (26 atoms, 8 k-points, 5 steps): 4.2 min on 16 vCPUs (AMD EPYC)"}, {"method": "PBE0", "program": "our DFT code", "values": {"volume": 21.83, "a": 7.891, "c": 9.117}, "minus_measured": {"volume": 0.52, "a": 0.068, "c": 0.064}, "volume_above_measured_percent": 2.5, "vCPU_hours": 0.81, "longest_run": "Our DFT code, PBE0 relaxation (26 atoms, 8 k-points, 6 steps): 78 s on 16 vCPUs (AMD EPYC)"}, {"method": "r²SCAN0", "program": "our DFT code", "values": {"volume": 21.45, "a": 7.842, "c": 9.07}, "minus_measured": {"volume": 0.14, "a": 0.019, "c": 0.017}, "volume_above_measured_percent": 0.7, "vCPU_hours": 0.71, "longest_run": "Our DFT code, r²SCAN0 relaxation (26 atoms, 8 k-points, 6 steps): 57 s on 16 vCPUs (AMD EPYC)"}, {"method": "r²SCANh", "program": "our DFT code", "values": {"volume": 21.46, "a": 7.834, "c": 9.091}, "minus_measured": {"volume": 0.15, "a": 0.011, "c": 0.038}, "volume_above_measured_percent": 0.7, "vCPU_hours": 1.0, "longest_run": "Our DFT code, r²SCANh relaxation (26 atoms, 8 k-points, 5 steps): 2.4 min on 16 vCPUs (Intel Xeon)"}]}}